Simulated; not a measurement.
{"formula": "Bi3(TeO6)(BO3)", "space_group": "P6_3", "property": "cell", "units": {"volume": "Å³ per atom", "a": "Å", "c": "Å"}, "notes": ["The measured volume is a single paper's, mostly at room temperature, and other papers' can differ from it by 1 or 2%.", "A calculated cell leaves out zero-point and thermal expansion, unless its method names them.", "The starting structure is a measured one from the Crystallography Open Database, with 28 atoms in the primitive cell.", "A method without structure_from relaxed the crystal itself. Its time sums all of its runs on this crystal, with any search of magnetic orders. A method with structure_from starts from that ground state, whose runs its time leaves out, and so does one with relaxed_again_from, which then relaxes the crystal by its own method. Runs on elements and free atoms, which many crystals share, are mostly left out too. Machines differ, so like runs' times can differ severalfold. K-points are counted before symmetry."], "measured": [{"quantity": "volume", "value": 13.97, "conditions": "at an unlisted temperature", "source": "Xia et al., Journal of the American Chemical Society, 2016; COD 4125285"}, {"quantity": "a", "value": 8.751, "conditions": "at an unlisted temperature", "source": "Xia et al., Journal of the American Chemical Society, 2016; COD 4125285"}, {"quantity": "c", "value": 5.898, "conditions": "at an unlisted temperature", "source": "Xia et al., Journal of the American Chemical Society, 2016; COD 4125285"}], "calculated": {"the local density approximation": [{"method": "LDA", "program": "our DFT code", "values": {"volume": 13.4, "a": 8.71, "c": 5.711}, "minus_measured": {"volume": -0.57, "a": -0.041, "c": -0.187}, "volume_above_measured_percent": -4.1, "vCPU_hours": 0.42, "longest_run": "Our DFT code, LDA single point (28 atoms, 36 k-points, spin-polarised): 70 s on 4 vCPUs (Intel Xeon)"}], "GGAs": [{"method": "AM05", "program": "VASP 6.6.1", "values": {"volume": 14.14, "a": 8.864, "c": 5.816}, "minus_measured": {"volume": 0.17, "a": 0.113, "c": -0.082}, "volume_above_measured_percent": 1.2}, {"method": "BLYP", "program": "our DFT code", "values": {"volume": 15.26, "a": 9.112, "c": 5.944}, "minus_measured": {"volume": 1.29, "a": 0.361, "c": 0.046}, "volume_above_measured_percent": 9.3, "vCPU_hours": 0.22, "longest_run": "Our DFT code, BLYP single point (28 atoms, 112 k-points): 34 s on 4 vCPUs (Intel Xeon)"}, {"method": "PBE", "program": "VASP 6.6.1", "values": {"volume": 14.63, "a": 8.971, "c": 5.877}, "minus_measured": {"volume": 0.66, "a": 0.22, "c": -0.021}, "volume_above_measured_percent": 4.7}, {"method": "PBE", "program": "our DFT code", "values": {"volume": 14.63, "a": 8.97, "c": 5.879}, "minus_measured": {"volume": 0.66, "a": 0.219, "c": -0.019}, "volume_above_measured_percent": 4.7, "vCPU_hours": 0.36, "longest_run": "Our DFT code, PBE single point with band energies (28 atoms, 36 k-points, bands at 23 k-points): 63 s on 4 vCPUs (Intel Xeon)"}, {"method": "PBEsol", "program": "our DFT code", "values": {"volume": 13.91, "a": 8.821, "c": 5.781}, "minus_measured": {"volume": -0.06, "a": 0.07, "c": -0.117}, "volume_above_measured_percent": -0.4, "vCPU_hours": 0.33, "longest_run": "Our DFT code, PBEsol single point (28 atoms, 36 k-points, spin-polarised): 80 s on 4 vCPUs (Intel Xeon)"}, {"method": "PBEsol", "program": "VASP 6.6.1", "values": {"volume": 13.91, "a": 8.822, "c": 5.78}, "minus_measured": {"volume": -0.06, "a": 0.071, "c": -0.118}, "volume_above_measured_percent": -0.4}, {"method": "revPBE", "program": "our DFT code", "values": {"volume": 15.17, "a": 9.064, "c": 5.969}, "minus_measured": {"volume": 1.2, "a": 0.313, "c": 0.071}, "volume_above_measured_percent": 8.6, "vCPU_hours": 0.27, "longest_run": "Our DFT code, revPBE single point (28 atoms, 36 k-points, spin-polarised): 67 s on 4 vCPUs (Intel Xeon)"}, {"method": "RPBE", "program": "our DFT code", "values": {"volume": 15.37, "a": 9.096, "c": 6.008}, "minus_measured": {"volume": 1.4, "a": 0.345, "c": 0.11}, "volume_above_measured_percent": 10.1, "vCPU_hours": 0.28, "longest_run": "Our DFT code, RPBE single point (28 atoms, 36 k-points, spin-polarised): 71 s on 4 vCPUs (Intel Xeon)"}], "GGAs with dispersion forces": [{"method": "BEEF-vdW", "program": "VASP 6.6.1", "values": {"volume": 14.77, "a": 8.994, "c": 5.904}, "minus_measured": {"volume": 0.8, "a": 0.243, "c": 0.006}, "volume_above_measured_percent": 5.7}, {"method": "optB86b-vdW", "program": "VASP 6.6.1", "values": {"volume": 14.03, "a": 8.837, "c": 5.81}, "minus_measured": {"volume": 0.06, "a": 0.086, "c": -0.088}, "volume_above_measured_percent": 0.5}, {"method": "optB88-vdW", "program": "VASP 6.6.1", "values": {"volume": 14.19, "a": 8.879, "c": 5.822}, "minus_measured": {"volume": 0.22, "a": 0.128, "c": -0.076}, "volume_above_measured_percent": 1.6}, {"method": "PBE+D3", "program": "our DFT code", "values": {"volume": 14.12, "a": 8.87, "c": 5.801}, "minus_measured": {"volume": 0.15, "a": 0.119, "c": -0.097}, "volume_above_measured_percent": 1.0, "vCPU_hours": 0.38, "longest_run": "Our DFT code, PBE+D3 single point (28 atoms, 175 k-points): 84 s on 4 vCPUs (Intel Xeon)"}, {"method": "rev-vdW-DF2", "program": "VASP 6.6.1", "values": {"volume": 14.11, "a": 8.862, "c": 5.807}, "minus_measured": {"volume": 0.14, "a": 0.111, "c": -0.091}, "volume_above_measured_percent": 1.0}, {"method": "revPBE+D3", "program": "our DFT code", "values": {"volume": 14.06, "a": 8.858, "c": 5.795}, "minus_measured": {"volume": 0.09, "a": 0.107, "c": -0.103}, "volume_above_measured_percent": 0.7, "vCPU_hours": 0.37, "longest_run": "Our DFT code, revPBE+D3 single point with band energies (28 atoms, 36 k-points, bands at 18 k-points): 57 s on 4 vCPUs (Intel Xeon)"}, {"method": "rVV10", "program": "VASP 6.6.1", "values": {"volume": 14.43, "a": 8.945, "c": 5.831}, "minus_measured": {"volume": 0.46, "a": 0.194, "c": -0.067}, "volume_above_measured_percent": 3.3}, {"method": "vdW-DF-cx", "program": "VASP 6.6.1", "values": {"volume": 13.89, "a": 8.814, "c": 5.781}, "minus_measured": {"volume": -0.08, "a": 0.063, "c": -0.117}, "volume_above_measured_percent": -0.6}, {"method": "vdW-DF2", "program": "VASP 6.6.1", "values": {"volume": 15.18, "a": 9.106, "c": 5.917}, "minus_measured": {"volume": 1.21, "a": 0.355, "c": 0.019}, "volume_above_measured_percent": 8.6}, {"method": "vdW-DF3-opt2", "program": "VASP 6.6.1", "values": {"volume": 14.02, "a": 8.844, "c": 5.797}, "minus_measured": {"volume": 0.05, "a": 0.093, "c": -0.101}, "volume_above_measured_percent": 0.4}], "meta-GGAs": [{"method": "LAK", "program": "VASP 6.6.1", "values": {"volume": 14.51, "a": 8.881, "c": 5.95}, "minus_measured": {"volume": 0.54, "a": 0.13, "c": 0.052}, "volume_above_measured_percent": 3.9}, {"method": "MS2", "program": "VASP 6.6.1", "values": {"volume": 13.96, "a": 8.8, "c": 5.828}, "minus_measured": {"volume": -0.01, "a": 0.049, "c": -0.07}, "volume_above_measured_percent": -0.1}, {"method": "revTPSS", "program": "VASP 6.6.1", "values": {"volume": 14.04, "a": 8.827, "c": 5.825}, "minus_measured": {"volume": 0.07, "a": 0.076, "c": -0.073}, "volume_above_measured_percent": 0.5}, {"method": "r²SCAN", "program": "our DFT code", "values": {"volume": 14.05, "a": 8.798, "c": 5.87}, "minus_measured": {"volume": 0.08, "a": 0.047, "c": -0.028}, "volume_above_measured_percent": 0.6, "vCPU_hours": 0.3, "longest_run": "Our DFT code, r²SCAN single point (28 atoms, 36 k-points, spin-polarised): 35 s on 4 vCPUs (AMD EPYC)"}, {"method": "r²SCAN", "program": "VASP 6.6.1", "values": {"volume": 14.03, "a": 8.796, "c": 5.865}, "minus_measured": {"volume": 0.06, "a": 0.045, "c": -0.033}, "volume_above_measured_percent": 0.5}, {"method": "r²SCAN+D3", "program": "our DFT code", "values": {"volume": 13.84, "a": 8.757, "c": 5.833}, "minus_measured": {"volume": -0.13, "a": 0.006, "c": -0.065}, "volume_above_measured_percent": -1.0, "vCPU_hours": 0.36, "longest_run": "Our DFT code, r²SCAN+D3 relaxation (28 atoms, 36 k-points, 7 steps): 37 s on 16 vCPUs (Intel Xeon)"}, {"method": "r²SCAN+D4", "program": "our DFT code", "values": {"volume": 13.86, "a": 8.762, "c": 5.837}, "minus_measured": {"volume": -0.11, "a": 0.011, "c": -0.061}, "volume_above_measured_percent": -0.8, "vCPU_hours": 0.49, "longest_run": "Our DFT code, r²SCAN+D4 single point (28 atoms, 36 k-points, spin-polarised): 83 s on 4 vCPUs (Intel Xeon)"}, {"method": "r²SCAN+rVV10", "program": "our DFT code", "values": {"volume": 13.78, "a": 8.742, "c": 5.829}, "minus_measured": {"volume": -0.19, "a": -0.009, "c": -0.069}, "volume_above_measured_percent": -1.4, "vCPU_hours": 0.36, "longest_run": "Our DFT code, r²SCAN+rVV10 relaxation (28 atoms, 36 k-points, 7 steps): 23 s on 16 vCPUs (AMD EPYC)"}, {"method": "SCAN", "program": "VASP 6.6.1", "values": {"volume": 13.94, "a": 8.781, "c": 5.843}, "minus_measured": {"volume": -0.03, "a": 0.03, "c": -0.055}, "volume_above_measured_percent": -0.2}], "hybrid functionals": [{"method": "B3LYP", "program": "our DFT code", "values": {"volume": 14.75, "a": 8.956, "c": 5.947}, "minus_measured": {"volume": 0.78, "a": 0.205, "c": 0.049}, "volume_above_measured_percent": 5.6, "vCPU_hours": 1.8, "longest_run": "Our DFT code, B3LYP single point with band energies (28 atoms, 36 k-points, bands at 3 k-points): 2.8 min on 16 vCPUs (Intel Xeon)"}, {"method": "HSE06", "program": "our DFT code", "values": {"volume": 14.22, "a": 8.824, "c": 5.904}, "minus_measured": {"volume": 0.25, "a": 0.073, "c": 0.006}, "volume_above_measured_percent": 1.8, "vCPU_hours": 1.6, "longest_run": "Our DFT code, HSE06 relaxation (28 atoms, 12 k-points, 7 steps): 2.0 min on 16 vCPUs (AMD EPYC)"}, {"method": "HSE06", "program": "VASP 6.6.1", "values": {"volume": 14.2, "a": 8.833, "c": 5.886}, "minus_measured": {"volume": 0.23, "a": 0.082, "c": -0.012}, "volume_above_measured_percent": 1.7}, {"method": "HSE06+D3", "program": "our DFT code", "values": {"volume": 13.61, "a": 8.706, "c": 5.804}, "minus_measured": {"volume": -0.36, "a": -0.045, "c": -0.094}, "volume_above_measured_percent": -2.6, "vCPU_hours": 1.6, "longest_run": "Our DFT code, HSE06 single point with band energies (28 atoms, 36 k-points, bands at 4 k-points): 2.5 min on 16 vCPUs (AMD EPYC)"}, {"method": "HSEsol", "program": "our DFT code", "values": {"volume": 13.7, "a": 8.72, "c": 5.826}, "minus_measured": {"volume": -0.27, "a": -0.031, "c": -0.072}, "volume_above_measured_percent": -1.9, "vCPU_hours": 3.4, "longest_run": "Our DFT code, HSEsol relaxation (28 atoms, 12 k-points, 9 steps): 8.6 min on 16 vCPUs (AMD EPYC)"}, {"method": "PBE0", "program": "our DFT code", "values": {"volume": 14.2, "a": 8.819, "c": 5.902}, "minus_measured": {"volume": 0.23, "a": 0.068, "c": 0.004}, "volume_above_measured_percent": 1.6, "vCPU_hours": 1.7, "longest_run": "Our DFT code, PBE0 relaxation (28 atoms, 12 k-points, 7 steps): 3.0 min on 16 vCPUs (Intel Xeon)"}, {"method": "r²SCAN0", "program": "our DFT code", "values": {"volume": 13.89, "a": 8.713, "c": 5.917}, "minus_measured": {"volume": -0.08, "a": -0.038, "c": 0.019}, "volume_above_measured_percent": -0.6, "vCPU_hours": 1.2, "longest_run": "Our DFT code, r²SCAN0 single point with band energies (28 atoms, 36 k-points, bands at 4 k-points): 85 s on 16 vCPUs (AMD EPYC)"}, {"method": "r²SCANh", "program": "our DFT code", "values": {"volume": 13.98, "a": 8.765, "c": 5.884}, "minus_measured": {"volume": 0.01, "a": 0.014, "c": -0.014}, "volume_above_measured_percent": 0.1, "vCPU_hours": 0.98, "longest_run": "Our DFT code, r²SCANh relaxation (28 atoms, 12 k-points, 6 steps): 77 s on 16 vCPUs (AMD EPYC)"}]}, "without_a_value": [{"methods": ["r²SCAN in ABINIT"]}, {"methods": ["r²SCAN-L in VASP"], "why": "Our set-up doesn't run it."}, {"methods": ["OFR2 in VASP"], "why": "Our set-up doesn't run it."}]}